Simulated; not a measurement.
{"formula": "Li2PbGeS4", "space_group": "I-42m", "property": "cell", "units": {"volume": "Å³ per atom", "a": "Å", "c": "Å"}, "notes": ["The measured volume is a single paper's, mostly at room temperature, and other papers' can differ from it by 1 or 2%.", "A calculated cell leaves out zero-point and thermal expansion, unless its method names them.", "The starting structure is a measured one from the Crystallography Open Database, with 8 atoms in the primitive cell.", "A method without structure_from relaxed the crystal itself. Its time sums all of its runs on this crystal, with any search of magnetic orders. A method with structure_from starts from that ground state, whose runs its time leaves out, and so does one with relaxed_again_from, which then relaxes the crystal by its own method. Runs on elements and free atoms, which many crystals share, are mostly left out too. Machines differ, so like runs' times can differ severalfold. K-points are counted before symmetry."], "measured": [{"quantity": "volume", "value": 20.63, "conditions": "at an unlisted temperature", "source": "Aitken et al., Chemistry of Materials, 2001; COD 4002652"}, {"quantity": "a", "value": 6.522, "conditions": "at an unlisted temperature", "source": "Aitken et al., Chemistry of Materials, 2001; COD 4002652"}, {"quantity": "c", "value": 7.76, "conditions": "at an unlisted temperature", "source": "Aitken et al., Chemistry of Materials, 2001; COD 4002652"}], "calculated": {"the local density approximation": [{"method": "LDA", "program": "our DFT code", "values": {"volume": 19.57, "a": 6.421, "c": 7.593}, "minus_measured": {"volume": -1.06, "a": -0.101, "c": -0.167}, "volume_above_measured_percent": -5.2, "vCPU_hours": 0.089, "longest_run": "Our DFT code, LDA relaxation (8 atoms, 75 k-points, 7 steps): 25 s on 4 vCPUs (Intel Xeon)"}], "GGAs": [{"method": "AM05", "program": "VASP 6.6.1", "values": {"volume": 20.58, "a": 6.518, "c": 7.751}, "minus_measured": {"volume": -0.05, "a": -0.004, "c": -0.009}, "volume_above_measured_percent": -0.2}, {"method": "BLYP", "program": "our DFT code", "values": {"volume": 23.17, "a": 6.472, "c": 8.85}, "minus_measured": {"volume": 2.54, "a": -0.05, "c": 1.09}, "volume_above_measured_percent": 12.3, "vCPU_hours": 0.15, "longest_run": "Our DFT code, BLYP relaxation (8 atoms, 75 k-points, 13 steps): 43 s on 4 vCPUs (Intel Xeon)"}, {"method": "PBE", "program": "VASP 6.6.1", "values": {"volume": 21.36, "a": 6.54, "c": 7.989}, "minus_measured": {"volume": 0.73, "a": 0.018, "c": 0.229}, "volume_above_measured_percent": 3.5}, {"method": "PBE", "program": "our DFT code", "values": {"volume": 21.35, "a": 6.541, "c": 7.986}, "minus_measured": {"volume": 0.72, "a": 0.019, "c": 0.226}, "volume_above_measured_percent": 3.5, "vCPU_hours": 0.073, "longest_run": "Our DFT code, PBE relaxation (8 atoms, 75 k-points, 6 steps): 17 s on 4 vCPUs (Intel Xeon)"}, {"method": "PBEsol", "program": "our DFT code", "values": {"volume": 20.26, "a": 6.497, "c": 7.678}, "minus_measured": {"volume": -0.37, "a": -0.025, "c": -0.082}, "volume_above_measured_percent": -1.8, "vCPU_hours": 0.074, "longest_run": "Our DFT code, PBEsol relaxation (8 atoms, 256 k-points, 5 steps): 17 s on 4 vCPUs (AMD EPYC)"}, {"method": "PBEsol", "program": "VASP 6.6.1", "values": {"volume": 20.27, "a": 6.499, "c": 7.678}, "minus_measured": {"volume": -0.36, "a": -0.023, "c": -0.082}, "volume_above_measured_percent": -1.7}, {"method": "revPBE", "program": "our DFT code", "values": {"volume": 22.11, "a": 6.58, "c": 8.172}, "minus_measured": {"volume": 1.48, "a": 0.058, "c": 0.412}, "volume_above_measured_percent": 7.2, "vCPU_hours": 0.072, "longest_run": "Our DFT code, revPBE relaxation (8 atoms, 75 k-points, 8 steps): 16 s on 4 vCPUs (AMD EPYC)"}, {"method": "RPBE", "program": "our DFT code", "values": {"volume": 22.39, "a": 6.572, "c": 8.295}, "minus_measured": {"volume": 1.76, "a": 0.05, "c": 0.535}, "volume_above_measured_percent": 8.5, "vCPU_hours": 0.13, "longest_run": "Our DFT code, RPBE relaxation (8 atoms, 192 k-points, 5 steps): 42 s on 4 vCPUs (Intel Xeon)"}], "GGAs with dispersion forces": [{"method": "BEEF-vdW", "program": "VASP 6.6.1", "values": {"volume": 21.73, "a": 6.528, "c": 8.156}, "minus_measured": {"volume": 1.1, "a": 0.006, "c": 0.396}, "volume_above_measured_percent": 5.3}, {"method": "optB86b-vdW", "program": "VASP 6.6.1", "values": {"volume": 20.75, "a": 6.526, "c": 7.796}, "minus_measured": {"volume": 0.12, "a": 0.004, "c": 0.036}, "volume_above_measured_percent": 0.6}, {"method": "optB88-vdW", "program": "VASP 6.6.1", "values": {"volume": 21.11, "a": 6.528, "c": 7.924}, "minus_measured": {"volume": 0.48, "a": 0.006, "c": 0.164}, "volume_above_measured_percent": 2.3}, {"method": "PBE+D3", "program": "our DFT code", "values": {"volume": 20.25, "a": 6.474, "c": 7.732}, "minus_measured": {"volume": -0.38, "a": -0.048, "c": -0.028}, "volume_above_measured_percent": -1.8, "vCPU_hours": 0.11, "longest_run": "Our DFT code, PBE+D3 relaxation (8 atoms, 256 k-points, 4 steps): 30 s on 4 vCPUs (Intel Xeon)"}, {"method": "rev-vdW-DF2", "program": "VASP 6.6.1", "values": {"volume": 20.83, "a": 6.524, "c": 7.832}, "minus_measured": {"volume": 0.2, "a": 0.002, "c": 0.072}, "volume_above_measured_percent": 1.0}, {"method": "revPBE+D3", "program": "our DFT code", "values": {"volume": 19.86, "a": 6.457, "c": 7.622}, "minus_measured": {"volume": -0.77, "a": -0.065, "c": -0.138}, "volume_above_measured_percent": -3.7, "vCPU_hours": 0.078, "longest_run": "Our DFT code, revPBE+D3 relaxation (8 atoms, 75 k-points, 7 steps): 13 s on 4 vCPUs (AMD EPYC)"}, {"method": "rVV10", "program": "VASP 6.6.1", "values": {"volume": 21.4, "a": 6.546, "c": 7.99}, "minus_measured": {"volume": 0.77, "a": 0.024, "c": 0.23}, "volume_above_measured_percent": 3.7}, {"method": "vdW-DF-cx", "program": "VASP 6.6.1", "values": {"volume": 20.51, "a": 6.533, "c": 7.687}, "minus_measured": {"volume": -0.12, "a": 0.011, "c": -0.073}, "volume_above_measured_percent": -0.6}, {"method": "vdW-DF2", "program": "VASP 6.6.1", "values": {"volume": 22.99, "a": 6.571, "c": 8.518}, "minus_measured": {"volume": 2.36, "a": 0.049, "c": 0.758}, "volume_above_measured_percent": 11.4}, {"method": "vdW-DF3-opt2", "program": "VASP 6.6.1", "values": {"volume": 20.68, "a": 6.512, "c": 7.804}, "minus_measured": {"volume": 0.05, "a": -0.01, "c": 0.044}, "volume_above_measured_percent": 0.3}], "meta-GGAs": [{"method": "LAK", "program": "VASP 6.6.1", "values": {"volume": 21.96, "a": 6.528, "c": 8.245}, "minus_measured": {"volume": 1.33, "a": 0.006, "c": 0.485}, "volume_above_measured_percent": 6.5}, {"method": "MS2", "program": "VASP 6.6.1", "values": {"volume": 20.55, "a": 6.495, "c": 7.795}, "minus_measured": {"volume": -0.08, "a": -0.027, "c": 0.035}, "volume_above_measured_percent": -0.4}, {"method": "r²SCAN", "program": "our DFT code", "values": {"volume": 20.93, "a": 6.523, "c": 7.871}, "minus_measured": {"volume": 0.3, "a": 0.001, "c": 0.111}, "volume_above_measured_percent": 1.5, "vCPU_hours": 0.1, "longest_run": "Our DFT code, r²SCAN relaxation (8 atoms, 75 k-points, 7 steps): 19 s on 4 vCPUs (AMD EPYC)"}, {"method": "r²SCAN", "program": "VASP 6.6.1", "values": {"volume": 20.96, "a": 6.522, "c": 7.882}, "minus_measured": {"volume": 0.33, "a": 0.0, "c": 0.122}, "volume_above_measured_percent": 1.6}, {"method": "r²SCAN", "program": "ABINIT 10.8.3", "values": {"volume": 21.0, "a": 6.529, "c": 7.882}, "minus_measured": {"volume": 0.37, "a": 0.007, "c": 0.122}, "volume_above_measured_percent": 1.8}, {"method": "r²SCAN+D3", "program": "our DFT code", "values": {"volume": 20.46, "a": 6.491, "c": 7.77}, "minus_measured": {"volume": -0.17, "a": -0.031, "c": 0.01}, "volume_above_measured_percent": -0.8, "vCPU_hours": 0.14, "longest_run": "Our DFT code, r²SCAN+D3 relaxation (8 atoms, 6×6×6 k-mesh, 4 steps): 30 s on 4 vCPUs (Intel Xeon)"}, {"method": "r²SCAN+D4", "program": "our DFT code", "values": {"volume": 20.65, "a": 6.502, "c": 7.814}, "minus_measured": {"volume": 0.02, "a": -0.02, "c": 0.054}, "volume_above_measured_percent": 0.1, "vCPU_hours": 0.16, "longest_run": "Our DFT code, r²SCAN+D4 relaxation (8 atoms, 75 k-points, 6 steps): 40 s on 4 vCPUs (Intel Xeon)"}, {"method": "r²SCAN+rVV10", "program": "our DFT code", "values": {"volume": 20.58, "a": 6.508, "c": 7.777}, "minus_measured": {"volume": -0.05, "a": -0.014, "c": 0.017}, "volume_above_measured_percent": -0.2, "vCPU_hours": 0.21, "longest_run": "Our DFT code, r²SCAN+rVV10 relaxation (8 atoms, 75 k-points, 6 steps): 50 s on 4 vCPUs (Intel Xeon)"}, {"method": "SCAN", "program": "VASP 6.6.1", "values": {"volume": 20.83, "a": 6.505, "c": 7.877}, "minus_measured": {"volume": 0.2, "a": -0.017, "c": 0.117}, "volume_above_measured_percent": 1.0}], "hybrid functionals": [{"method": "B3LYP", "program": "our DFT code", "values": {"volume": 22.08, "a": 6.509, "c": 8.337}, "minus_measured": {"volume": 1.45, "a": -0.013, "c": 0.577}, "volume_above_measured_percent": 7.0, "vCPU_hours": 0.52, "longest_run": "Our DFT code, B3LYP relaxation (8 atoms, 3×3×3 k-mesh, 8 steps): 61 s on 16 vCPUs (AMD EPYC)"}, {"method": "HSE06", "program": "our DFT code", "values": {"volume": 20.83, "a": 6.513, "c": 7.857}, "minus_measured": {"volume": 0.2, "a": -0.009, "c": 0.097}, "volume_above_measured_percent": 1.0, "vCPU_hours": 0.4, "longest_run": "Our DFT code, HSE06 single point with band energies (8 atoms, 75 k-points, bands at 6 k-points): 30 s on 16 vCPUs (AMD EPYC)"}, {"method": "HSE06", "program": "VASP 6.6.1", "values": {"volume": 20.85, "a": 6.533, "c": 7.816}, "minus_measured": {"volume": 0.22, "a": 0.011, "c": 0.056}, "volume_above_measured_percent": 1.1}, {"method": "HSE06+D3", "program": "our DFT code", "values": {"volume": 19.67, "a": 6.427, "c": 7.62}, "minus_measured": {"volume": -0.96, "a": -0.095, "c": -0.14}, "volume_above_measured_percent": -4.6, "vCPU_hours": 0.65, "longest_run": "Our DFT code, HSE06+D3 relaxation (8 atoms, 3×3×3 k-mesh, 4 steps): 64 s on 16 vCPUs (AMD EPYC)"}, {"method": "HSEsol", "program": "our DFT code", "values": {"volume": 20.14, "a": 6.481, "c": 7.67}, "minus_measured": {"volume": -0.49, "a": -0.041, "c": -0.09}, "volume_above_measured_percent": -2.4, "vCPU_hours": 0.67, "longest_run": "Our DFT code, HSEsol single point with band energies (8 atoms, 75 k-points, bands at 7 k-points): 70 s on 16 vCPUs (AMD EPYC)"}, {"method": "PBE0", "program": "our DFT code", "values": {"volume": 20.8, "a": 6.512, "c": 7.849}, "minus_measured": {"volume": 0.17, "a": -0.01, "c": 0.089}, "volume_above_measured_percent": 0.8, "vCPU_hours": 0.47, "longest_run": "Our DFT code, PBE0 single point with band energies (8 atoms, 75 k-points, bands at 6 k-points): 41 s on 16 vCPUs (AMD EPYC)"}, {"method": "r²SCAN0", "program": "our DFT code", "values": {"volume": 20.68, "a": 6.504, "c": 7.82}, "minus_measured": {"volume": 0.05, "a": -0.018, "c": 0.06}, "volume_above_measured_percent": 0.2, "vCPU_hours": 0.45, "longest_run": "Our DFT code, r²SCAN0 single point with band energies (8 atoms, 75 k-points, bands at 6 k-points): 47 s on 16 vCPUs (AMD EPYC)"}, {"method": "r²SCANh", "program": "our DFT code", "values": {"volume": 20.82, "a": 6.517, "c": 7.841}, "minus_measured": {"volume": 0.19, "a": -0.005, "c": 0.081}, "volume_above_measured_percent": 0.9, "vCPU_hours": 0.94, "longest_run": "Our DFT code, r²SCANh single point with band energies (8 atoms, 75 k-points, bands at 7 k-points): 2.6 min on 16 vCPUs (AMD EPYC)"}]}, "without_a_value": [{"methods": ["revTPSS in VASP"], "why": "Our set-up doesn't run it."}, {"methods": ["r²SCAN-L in VASP"], "why": "Our set-up doesn't run it."}, {"methods": ["OFR2 in VASP"], "why": "Our set-up doesn't run it."}]}